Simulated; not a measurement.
{"formula": "Sr2CaWO6", "space_group": "P2_1/c", "property": "cell", "units": {"volume": "Å³ per atom", "a": "Å", "b": "Å", "c": "Å", "β": "degrees"}, "notes": ["The measured volume is a single paper's, mostly at room temperature, and other papers' can differ from it by 1 or 2%.", "A calculated cell leaves out zero-point and thermal expansion, unless its method names them.", "The starting structure is a measured one from the Crystallography Open Database, with 20 atoms in the primitive cell.", "The ground states with a U are in PBE+U (U = 6.2 eV on W).", "The measured cell has been carried to the calculated one's setting, which needn't be its paper's.", "A method without structure_from relaxed the crystal itself. Its time sums all of its runs on this crystal, with any search of magnetic orders. A method with structure_from starts from that ground state, whose runs its time leaves out, and so does one with relaxed_again_from, which then relaxes the crystal by its own method. Runs on elements and free atoms, which many crystals share, are mostly left out too. Machines differ, so like runs' times can differ severalfold. K-points are counted before symmetry."], "measured": [{"quantity": "volume", "value": 13.84, "conditions": "at 293 K", "source": "Madariaga et al., Acta Crystallographica B, 2010; COD 2104688"}, {"quantity": "a", "value": 5.8, "conditions": "at 293 K", "source": "Madariaga et al., Acta Crystallographica B, 2010; COD 2104688"}, {"quantity": "b", "value": 5.813, "conditions": "at 293 K", "source": "Madariaga et al., Acta Crystallographica B, 2010; COD 2104688"}, {"quantity": "c", "value": 10.047, "conditions": "at 293 K", "source": "Madariaga et al., Acta Crystallographica B, 2010; COD 2104688"}, {"quantity": "β", "value": 125.23, "conditions": "at 293 K", "source": "Madariaga et al., Acta Crystallographica B, 2010; COD 2104688"}], "calculated": {"the local density approximation": [{"method": "LDA", "program": "our DFT code", "values": {"volume": 13.22, "a": 5.66, "b": 5.8, "c": 9.854, "β": 125.17}, "minus_measured": {"volume": -0.62, "a": -0.14, "b": -0.013, "c": -0.193, "β": -0.06}, "volume_above_measured_percent": -4.4, "vCPU_hours": 0.11, "longest_run": "Our DFT code, LDA single point (20 atoms, 150 k-points): 14 s on 4 vCPUs (AMD EPYC)"}], "GGAs": [{"method": "AM05", "program": "VASP 6.6.1", "values": {"volume": 13.77, "a": 5.738, "b": 5.875, "c": 9.998, "β": 125.23}, "minus_measured": {"volume": -0.07, "a": -0.062, "b": 0.062, "c": -0.049, "β": 0.0}, "volume_above_measured_percent": -0.5}, {"method": "BLYP", "program": "our DFT code", "values": {"volume": 14.61, "a": 5.849, "b": 5.994, "c": 10.192, "β": 125.14}, "minus_measured": {"volume": 0.77, "a": 0.049, "b": 0.181, "c": 0.145, "β": -0.09}, "volume_above_measured_percent": 5.6, "vCPU_hours": 0.18, "longest_run": "Our DFT code, BLYP relaxation (20 atoms, 36 k-points, 6 steps): 20 s on 4 vCPUs (Intel Xeon)"}, {"method": "PBE", "program": "VASP 6.6.1", "values": {"volume": 14.19, "a": 5.796, "b": 5.932, "c": 10.101, "β": 125.18}, "minus_measured": {"volume": 0.35, "a": -0.004, "b": 0.119, "c": 0.054, "β": -0.05}, "volume_above_measured_percent": 2.6}, {"method": "PBE", "program": "our DFT code", "values": {"volume": 14.19, "a": 5.795, "b": 5.932, "c": 10.101, "β": 125.19}, "minus_measured": {"volume": 0.35, "a": -0.005, "b": 0.119, "c": 0.054, "β": -0.04}, "volume_above_measured_percent": 2.6, "vCPU_hours": 0.12, "longest_run": "Our DFT code, PBE single point (20 atoms, 150 k-points): 16 s on 4 vCPUs (AMD EPYC)"}, {"method": "PBEsol", "program": "our DFT code", "values": {"volume": 13.66, "a": 5.722, "b": 5.859, "c": 9.969, "β": 125.19}, "minus_measured": {"volume": -0.18, "a": -0.078, "b": 0.046, "c": -0.078, "β": -0.04}, "volume_above_measured_percent": -1.3, "vCPU_hours": 0.13, "longest_run": "Our DFT code, PBEsol relaxation (20 atoms, 36 k-points, 6 steps): 18 s on 4 vCPUs (Intel Xeon)"}, {"method": "PBEsol", "program": "VASP 6.6.1", "values": {"volume": 13.67, "a": 5.723, "b": 5.861, "c": 9.971, "β": 125.18}, "minus_measured": {"volume": -0.17, "a": -0.077, "b": 0.048, "c": -0.076, "β": -0.05}, "volume_above_measured_percent": -1.2}, {"method": "revPBE", "program": "our DFT code", "values": {"volume": 14.54, "a": 5.841, "b": 5.979, "c": 10.188, "β": 125.2}, "minus_measured": {"volume": 0.7, "a": 0.041, "b": 0.166, "c": 0.141, "β": -0.03}, "volume_above_measured_percent": 5.1, "vCPU_hours": 0.28, "longest_run": "Our DFT code, revPBE single point with band energies (20 atoms, 36 k-points, bands at 97 k-points): 36 s on 16 vCPUs (Intel Xeon)"}, {"method": "RPBE", "program": "our DFT code", "values": {"volume": 14.66, "a": 5.857, "b": 5.995, "c": 10.217, "β": 125.2}, "minus_measured": {"volume": 0.82, "a": 0.057, "b": 0.182, "c": 0.17, "β": -0.03}, "volume_above_measured_percent": 5.9, "vCPU_hours": 0.2, "longest_run": "Our DFT code, RPBE relaxation (20 atoms, 36 k-points, 6 steps): 20 s on 4 vCPUs (Intel Xeon)"}], "GGAs with dispersion forces": [{"method": "BEEF-vdW", "program": "VASP 6.6.1", "values": {"volume": 14.36, "a": 5.825, "b": 5.947, "c": 10.148, "β": 125.23}, "minus_measured": {"volume": 0.52, "a": 0.025, "b": 0.134, "c": 0.101, "β": 0.0}, "volume_above_measured_percent": 3.8}, {"method": "optB86b-vdW", "program": "VASP 6.6.1", "values": {"volume": 13.86, "a": 5.756, "b": 5.879, "c": 10.023, "β": 125.21}, "minus_measured": {"volume": 0.02, "a": -0.044, "b": 0.066, "c": -0.024, "β": -0.02}, "volume_above_measured_percent": 0.2}, {"method": "optB88-vdW", "program": "VASP 6.6.1", "values": {"volume": 13.97, "a": 5.771, "b": 5.895, "c": 10.048, "β": 125.19}, "minus_measured": {"volume": 0.13, "a": -0.029, "b": 0.082, "c": 0.001, "β": -0.04}, "volume_above_measured_percent": 1.0}, {"method": "PBE+D3", "program": "our DFT code", "values": {"volume": 13.88, "a": 5.755, "b": 5.887, "c": 10.024, "β": 125.18}, "minus_measured": {"volume": 0.04, "a": -0.045, "b": 0.074, "c": -0.023, "β": -0.05}, "volume_above_measured_percent": 0.3, "vCPU_hours": 0.14, "longest_run": "Our DFT code, PBE+D3 single point (20 atoms, 150 k-points): 18 s on 4 vCPUs (AMD EPYC)"}, {"method": "rev-vdW-DF2", "program": "VASP 6.6.1", "values": {"volume": 13.89, "a": 5.759, "b": 5.885, "c": 10.029, "β": 125.2}, "minus_measured": {"volume": 0.05, "a": -0.041, "b": 0.072, "c": -0.018, "β": -0.03}, "volume_above_measured_percent": 0.4}, {"method": "revPBE+D3", "program": "our DFT code", "values": {"volume": 13.93, "a": 5.764, "b": 5.89, "c": 10.039, "β": 125.19}, "minus_measured": {"volume": 0.09, "a": -0.036, "b": 0.077, "c": -0.008, "β": -0.04}, "volume_above_measured_percent": 0.7, "vCPU_hours": 0.12, "longest_run": "Our DFT code, revPBE+D3 single point with band energies (20 atoms, 36 k-points, bands at 57 k-points): 17 s on 4 vCPUs (AMD EPYC)"}, {"method": "rVV10", "program": "VASP 6.6.1", "values": {"volume": 14.21, "a": 5.804, "b": 5.928, "c": 10.101, "β": 125.17}, "minus_measured": {"volume": 0.37, "a": 0.004, "b": 0.115, "c": 0.054, "β": -0.06}, "volume_above_measured_percent": 2.7}, {"method": "vdW-DF-cx", "program": "VASP 6.6.1", "values": {"volume": 13.75, "a": 5.741, "b": 5.864, "c": 9.998, "β": 125.22}, "minus_measured": {"volume": -0.09, "a": -0.059, "b": 0.051, "c": -0.049, "β": -0.01}, "volume_above_measured_percent": -0.6}, {"method": "vdW-DF2", "program": "VASP 6.6.1", "values": {"volume": 14.73, "a": 5.876, "b": 6, "c": 10.226, "β": 125.18}, "minus_measured": {"volume": 0.89, "a": 0.076, "b": 0.187, "c": 0.179, "β": -0.05}, "volume_above_measured_percent": 6.5}, {"method": "vdW-DF3-opt2", "program": "VASP 6.6.1", "values": {"volume": 13.81, "a": 5.749, "b": 5.874, "c": 10.01, "β": 125.2}, "minus_measured": {"volume": -0.03, "a": -0.051, "b": 0.061, "c": -0.037, "β": -0.03}, "volume_above_measured_percent": -0.2}], "meta-GGAs": [{"method": "LAK", "program": "VASP 6.6.1", "values": {"volume": 14.12, "a": 5.798, "b": 5.914, "c": 10.082, "β": 125.2}, "minus_measured": {"volume": 0.28, "a": -0.002, "b": 0.101, "c": 0.035, "β": -0.03}, "volume_above_measured_percent": 2.1}, {"method": "MS2", "program": "VASP 6.6.1", "values": {"volume": 13.83, "a": 5.752, "b": 5.879, "c": 10.015, "β": 125.22}, "minus_measured": {"volume": -0.01, "a": -0.048, "b": 0.066, "c": -0.032, "β": -0.01}, "volume_above_measured_percent": 0.0}, {"method": "revTPSS", "program": "VASP 6.6.1", "values": {"volume": 13.93, "a": 5.765, "b": 5.891, "c": 10.046, "β": 125.24}, "minus_measured": {"volume": 0.09, "a": -0.035, "b": 0.078, "c": -0.001, "β": 0.01}, "volume_above_measured_percent": 0.7}, {"method": "r²SCAN", "program": "our DFT code", "values": {"volume": 13.86, "a": 5.759, "b": 5.876, "c": 10.026, "β": 125.22}, "minus_measured": {"volume": 0.02, "a": -0.041, "b": 0.063, "c": -0.021, "β": -0.01}, "volume_above_measured_percent": 0.2, "vCPU_hours": 0.18, "longest_run": "Our DFT code, r²SCAN single point with band energies (20 atoms, 36 k-points, bands at 97 k-points): 34 s on 4 vCPUs (Intel Xeon 6975P-C)"}, {"method": "r²SCAN", "program": "VASP 6.6.1", "values": {"volume": 13.85, "a": 5.76, "b": 5.874, "c": 10.027, "β": 125.24}, "minus_measured": {"volume": 0.01, "a": -0.04, "b": 0.061, "c": -0.02, "β": 0.01}, "volume_above_measured_percent": 0.1}, {"method": "r²SCAN", "program": "ABINIT 10.8.3", "values": {"volume": 13.86, "a": 5.759, "b": 5.877, "c": 10.027, "β": 125.22}, "minus_measured": {"volume": 0.02, "a": -0.041, "b": 0.064, "c": -0.02, "β": -0.01}, "volume_above_measured_percent": 0.2}, {"method": "r²SCAN+D3", "program": "our DFT code", "values": {"volume": 13.72, "a": 5.742, "b": 5.854, "c": 9.994, "β": 125.22}, "minus_measured": {"volume": -0.12, "a": -0.058, "b": 0.041, "c": -0.053, "β": -0.01}, "volume_above_measured_percent": -0.8, "vCPU_hours": 0.3, "longest_run": "Our DFT code, r²SCAN+D3 single point with band energies (20 atoms, 36 k-points, bands at 97 k-points): 31 s on 16 vCPUs (AMD EPYC)"}, {"method": "r²SCAN+D4", "program": "our DFT code", "values": {"volume": 13.77, "a": 5.749, "b": 5.86, "c": 10.005, "β": 125.23}, "minus_measured": {"volume": -0.07, "a": -0.051, "b": 0.047, "c": -0.042, "β": 0.0}, "volume_above_measured_percent": -0.5, "vCPU_hours": 0.33, "longest_run": "Our DFT code, r²SCAN+D4 relaxation (20 atoms, 24 k-points, 4 steps): 21 s on 16 vCPUs (Intel Xeon)"}, {"method": "r²SCAN+rVV10", "program": "our DFT code", "values": {"volume": 13.72, "a": 5.744, "b": 5.851, "c": 9.994, "β": 125.24}, "minus_measured": {"volume": -0.12, "a": -0.056, "b": 0.038, "c": -0.053, "β": 0.01}, "volume_above_measured_percent": -0.9, "vCPU_hours": 0.43, "longest_run": "Our DFT code, r²SCAN+rVV10 single point with band energies (20 atoms, 36 k-points, bands at 97 k-points): 20 s on 16 vCPUs (AMD EPYC)"}, {"method": "SCAN", "program": "VASP 6.6.1", "values": {"volume": 13.72, "a": 5.732, "b": 5.864, "c": 9.978, "β": 125.12}, "minus_measured": {"volume": -0.12, "a": -0.068, "b": 0.051, "c": -0.069, "β": -0.11}, "volume_above_measured_percent": -0.9}], "functionals with a Hubbard U": [{"method": "PBE+U", "program": "our DFT code", "values": {"volume": 14.22, "a": 5.8, "b": 5.935, "c": 10.106, "β": 125.17}, "minus_measured": {"volume": 0.38, "a": 0.0, "b": 0.122, "c": 0.059, "β": -0.06}, "volume_above_measured_percent": 2.8, "vCPU_hours": 0.23, "longest_run": "Our DFT code, PBE+U single point with band energies (20 atoms, 150 k-points, bands at 97 k-points): 25 s on 16 vCPUs (AMD EPYC)"}], "hybrid functionals": [{"method": "B3LYP", "program": "our DFT code", "values": {"volume": 14.2, "a": 5.799, "b": 5.932, "c": 10.1, "β": 125.17}, "minus_measured": {"volume": 0.36, "a": -0.001, "b": 0.119, "c": 0.053, "β": -0.06}, "volume_above_measured_percent": 2.7, "vCPU_hours": 0.85, "longest_run": "Our DFT code, B3LYP relaxation (20 atoms, 12 k-points, 5 steps): 80 s on 16 vCPUs (Intel Xeon)"}, {"method": "HSE06", "program": "our DFT code", "values": {"volume": 13.84, "a": 5.751, "b": 5.879, "c": 10.018, "β": 125.2}, "minus_measured": {"volume": 0.0, "a": -0.049, "b": 0.066, "c": -0.029, "β": -0.03}, "volume_above_measured_percent": 0.0, "vCPU_hours": 0.67, "longest_run": "Our DFT code, HSE06 single point with band energies (20 atoms, 24 k-points, bands at 5 k-points): 62 s on 16 vCPUs (AMD EPYC)"}, {"method": "HSE06", "program": "VASP 6.6.1", "values": {"volume": 13.83, "a": 5.75, "b": 5.876, "c": 10.016, "β": 125.2}, "minus_measured": {"volume": -0.01, "a": -0.05, "b": 0.063, "c": -0.031, "β": -0.03}, "volume_above_measured_percent": -0.1}, {"method": "HSE06+D3", "program": "our DFT code", "values": {"volume": 13.44, "a": 5.699, "b": 5.819, "c": 9.921, "β": 125.19}, "minus_measured": {"volume": -0.4, "a": -0.101, "b": 0.006, "c": -0.126, "β": -0.04}, "volume_above_measured_percent": -2.8, "vCPU_hours": 0.7, "longest_run": "Our DFT code, HSE06 single point with band energies (20 atoms, 24 k-points, bands at 5 k-points): 33 s on 16 vCPUs (AMD EPYC)"}, {"method": "HSEsol", "program": "our DFT code", "values": {"volume": 13.48, "a": 5.701, "b": 5.829, "c": 9.927, "β": 125.2}, "minus_measured": {"volume": -0.36, "a": -0.099, "b": 0.016, "c": -0.12, "β": -0.03}, "volume_above_measured_percent": -2.6, "vCPU_hours": 0.88, "longest_run": "Our DFT code, HSEsol relaxation (20 atoms, 12 k-points, 6 steps): 97 s on 16 vCPUs (AMD EPYC)"}, {"method": "PBE0", "program": "our DFT code", "values": {"volume": 13.83, "a": 5.751, "b": 5.877, "c": 10.017, "β": 125.2}, "minus_measured": {"volume": -0.01, "a": -0.049, "b": 0.064, "c": -0.03, "β": -0.03}, "volume_above_measured_percent": 0.0, "vCPU_hours": 0.44, "longest_run": "Our DFT code, r²SCAN single point (20 atoms, 150 k-points): 31 s on 4 vCPUs (Intel Xeon Platinum 8488C)"}, {"method": "r²SCAN0", "program": "our DFT code", "values": {"volume": 13.66, "a": 5.735, "b": 5.844, "c": 9.982, "β": 125.23}, "minus_measured": {"volume": -0.18, "a": -0.065, "b": 0.031, "c": -0.065, "β": 0.0}, "volume_above_measured_percent": -1.2, "vCPU_hours": 0.44, "longest_run": "Our DFT code, r²SCAN single point (20 atoms, 150 k-points): 31 s on 4 vCPUs (Intel Xeon Platinum 8488C)"}, {"method": "r²SCANh", "program": "our DFT code", "values": {"volume": 13.78, "a": 5.751, "b": 5.862, "c": 10.008, "β": 125.24}, "minus_measured": {"volume": -0.06, "a": -0.049, "b": 0.049, "c": -0.039, "β": 0.01}, "volume_above_measured_percent": -0.4, "vCPU_hours": 0.55, "longest_run": "Our DFT code, r²SCANh relaxation (20 atoms, 12 k-points, 4 steps): 44 s on 16 vCPUs (AMD EPYC)"}]}, "without_a_value": [{"methods": ["r²SCAN-L in VASP"], "why": "Our set-up doesn't run it."}, {"methods": ["OFR2 in VASP"], "why": "Our set-up doesn't run it."}]}